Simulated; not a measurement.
{"formula": "LaPO4", "space_group": "P2_1/c", "property": "heat capacity and entropy", "units": {"heat capacity": "J/(K·mol of atoms)"}, "notes": ["A measured heat capacity is at constant pressure, and so tends to lie above one at constant volume. It also includes any share of the spins and of the conduction electrons.", "The starting structure is a measured one from the Crystallography Open Database, with 24 atoms in the primitive cell.", "A method without structure_from relaxed the crystal itself. Its time sums all of its runs on this crystal, with any search of magnetic orders. A method with structure_from starts from that ground state, whose runs its time leaves out, and so does one with relaxed_again_from, which then relaxes the crystal by its own method. Runs on elements and free atoms, which many crystals share, are mostly left out too. Machines differ, so like runs' times can differ severalfold. K-points are counted before symmetry."], "measured": [{"quantity": "heat capacity", "value": 16.88, "conditions": "at 298 K", "source": "quoted by Chong et al., RSC Advances, 2024"}], "calculated": {"learned potentials": [{"method": "PET-MAD, quasi-harmonic to first order, at constant pressure, on a structure that the potential relaxed and DFT didn't, at 300 K", "program": "the learned potential PET-MAD", "relaxed_again_from": "r²SCAN", "calculation": "quasi-harmonic phonons in a learned potential", "values": {"heat capacity": 17.6}, "minus_measured": {"heat capacity": 0.7}, "vCPU_hours": 0.47, "longest_run": "The learned potential PET-MAD, relaxation, and quasi-harmonic phonons in supercells (24-atom unit cell): 6.6 min on 4 vCPUs (AMD EPYC)"}, {"method": "PET-OMat, quasi-harmonic to first order, at constant pressure, on a structure that the potential relaxed and DFT didn't, at 300 K", "program": "the learned potential PET-OMat", "relaxed_again_from": "r²SCAN", "calculation": "quasi-harmonic phonons in a learned potential", "values": {"heat capacity": 17.6}, "minus_measured": {"heat capacity": 0.7}, "vCPU_hours": 0.31, "longest_run": "The learned potential PET-OMat, relaxation, and quasi-harmonic phonons in supercells (24-atom unit cell): 4.4 min on 4 vCPUs (AMD EPYC)"}], "GGAs": [{"method": "PBEsol, quasi-harmonic to first order, at constant pressure, with the electrons' part, if any, at 300 K, on the crystal relaxed again in that", "program": "The DFT code; the learned potential PET-MAD; the learned potential PET-OMat", "relaxed_again_from": "r²SCAN", "calculation": "quasi-harmonic phonons", "notes": ["Learned potentials only chose its wavevectors and screened its stability."], "values": {"heat capacity": 17.4}, "minus_measured": {"heat capacity": 0.5}, "vCPU_hours": 5.2, "longest_run": "PBEsol single point (24 atoms, 126 k-points): 48 s on 4 vCPUs (Intel Xeon)"}], "meta-GGAs": [{"method": "r²SCAN, quasi-harmonic to first order, at constant pressure, with the electrons' part, if any, at 300 K", "program": "The DFT code; the learned potential PET-MAD; the learned potential PET-OMat", "structure_from": "r²SCAN", "calculation": "quasi-harmonic phonons", "notes": ["Learned potentials only chose its wavevectors and screened its stability."], "values": {"heat capacity": 17.1}, "minus_measured": {"heat capacity": 0.2}, "vCPU_hours": 11, "longest_run": "r²SCAN single point (48 atoms, 3×3×3 k-mesh): 3.0 min on 16 vCPUs (Intel Xeon)"}]}, "without_a_value": [{"methods": ["quasi-harmonic phonons in a learned potential (potential: PET-OMAD), on r²SCAN"]}]}